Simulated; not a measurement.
{"formula": "CuF2", "space_group": "P2_1/c", "property": "formation and cohesive energy", "units": {"formation energy": "eV per atom", "cohesive energy": "eV per atom"}, "notes": ["A measured enthalpy of formation is usually for about 298 K, and from the elements in their standard states. It includes zero-point motion and the heat that the compound and its elements take up from 0 K, which a calculated formation energy leaves out.", "The measured volume is a single paper's, mostly at room temperature, and other papers' can differ from it by 1 or 2%.", "The starting structure is a measured one from the Crystallography Open Database, with 6 atoms in the primitive cell.", "The ground states with a U are in r²SCAN+U (U = 3 eV on Cu).", "Each ground state has the lowest of a few collinear magnetic orders, which needn't be the real crystal's.", "A method without structure_from relaxed the crystal itself. Its time sums all of its runs on this crystal, with any search of magnetic orders. A method with structure_from starts from that ground state, whose runs its time leaves out, and so does one with relaxed_again_from, which then relaxes the crystal by its own method. Runs on elements and free atoms, which many crystals share, are mostly left out too. Machines differ, so like runs' times can differ severalfold. K-points are counted before symmetry."], "measured": [{"quantity": "enthalpy of formation", "value": -1.865, "conditions": "at 298.15 K, by solution calorimetry, taken here to be of the form with space group P2_1/c", "source": "Beyer, Bureau of Mines Report of Investigations 8329, 1978"}, {"quantity": "cohesive energy", "value": 3.58, "conditions": "as an enthalpy, which we made from the first enthalpy of formation above and the elements' measured enthalpies of atomisation at 298 K", "source": "for the elements, Cox et al., CODATA Key Values for Thermodynamics, 1989", "remark": "Vibrations, and the free atoms' spin–orbit coupling, usually put such a value below the cohesive energy that is calculated without them, most of all with light or with heavy elements."}], "calculated": {"learned potentials": [{"method": "MACE-MPA-0 (a learned potential that was trained on PBE), at its own relaxed structure and not DFT's", "program": "UPET 0.3.1; MACE 0.3.16; ASE 3.30", "values": {"formation energy": -1.483}, "minus_measured": {"formation energy": 0.382}, "vCPU_hours": 0.32, "longest_run": "The learned potentials MACE-MPA-0, PET-MAD, PET-OMat and PET-OMATPES, relaxation in each (28 atoms): 82 s on 4 vCPUs (AMD EPYC)", "time_is_shared_with": ["PET-OMATPES", "PET-OMat"]}, {"method": "PET-OMat (a learned potential that was trained on PBE), at its own relaxed structure and not DFT's", "program": "UPET 0.3.1; MACE 0.3.16; ASE 3.30", "values": {"formation energy": -1.51}, "minus_measured": {"formation energy": 0.355}, "vCPU_hours": 0.32, "longest_run": "The learned potentials MACE-MPA-0, PET-MAD, PET-OMat and PET-OMATPES, relaxation in each (28 atoms): 82 s on 4 vCPUs (AMD EPYC)", "time_is_shared_with": ["PET-OMATPES", "MACE-MPA-0"]}, {"method": "PET-OMATPES (a learned potential that was trained on r²SCAN), at its own relaxed structure and not DFT's", "program": "UPET 0.3.1; MACE 0.3.16; ASE 3.30", "values": {"formation energy": -1.838}, "minus_measured": {"formation energy": 0.027}, "vCPU_hours": 0.32, "longest_run": "The learned potentials MACE-MPA-0, PET-MAD, PET-OMat and PET-OMATPES, relaxation in each (28 atoms): 82 s on 4 vCPUs (AMD EPYC)", "time_is_shared_with": ["PET-OMat", "MACE-MPA-0"]}], "the local density approximation": [{"method": "LDA", "program": "our DFT code", "notes": ["Its PAW files were made for PBE, and in tests two programs' LDA formation energies typically differed by 0.01 eV per atom, and by 0.02 in oxides."], "values": {"formation energy": -1.643}, "minus_measured": {"formation energy": 0.222}, "volume_above_measured_percent": -6.6, "magnetic_order": "antiferromagnetic", "vCPU_hours": 2.0, "longest_run": "Our DFT code, LDA relaxation (24 atoms, 144 k-points, spin-polarised, 5 steps): 1.7 min on 16 vCPUs (Intel Xeon)"}], "GGAs": [{"method": "BLYP", "program": "our DFT code", "values": {"formation energy": -1.643}, "minus_measured": {"formation energy": 0.222}, "volume_above_measured_percent": 11.7, "magnetic_order": "antiferromagnetic", "vCPU_hours": 0.47, "longest_run": "Our DFT code, BLYP relaxation (6 atoms, 528 k-points, spin-polarised, 9 steps): 24 s on 16 vCPUs (AMD EPYC)"}, {"method": "PBE", "program": "VASP 6.6.1", "values": {"formation energy": -1.517}, "minus_measured": {"formation energy": 0.348}, "volume_above_measured_percent": 7.2, "magnetic_order": "antiferromagnetic"}, {"method": "PBE", "program": "our DFT code", "values": {"formation energy": -1.512}, "minus_measured": {"formation energy": 0.353}, "volume_above_measured_percent": 7.4, "magnetic_order": "antiferromagnetic", "vCPU_hours": 0.52, "longest_run": "Our DFT code, PBE relaxation (6 atoms, 528 k-points, spin-polarised, 9 steps): 27 s on 16 vCPUs (Intel Xeon)"}, {"method": "PBEsol", "program": "our DFT code", "values": {"formation energy": -1.479}, "minus_measured": {"formation energy": 0.386}, "volume_above_measured_percent": -0.3, "magnetic_order": "antiferromagnetic", "vCPU_hours": 2.1, "longest_run": "Our DFT code, PBEsol relaxation (24 atoms, 144 k-points, spin-polarised, 8 steps): 48 s on 16 vCPUs (AMD EPYC)"}, {"method": "PBEsol", "program": "VASP 6.6.1", "values": {"formation energy": -1.484}, "minus_measured": {"formation energy": 0.381}, "volume_above_measured_percent": -0.2, "magnetic_order": "antiferromagnetic"}, {"method": "revPBE", "program": "our DFT code", "values": {"formation energy": -1.433}, "minus_measured": {"formation energy": 0.432}, "volume_above_measured_percent": 17.5, "magnetic_order": "antiferromagnetic", "vCPU_hours": 0.48, "longest_run": "Our DFT code, revPBE relaxation (6 atoms, 528 k-points, spin-polarised, 9 steps): 18 s on 16 vCPUs (AMD EPYC)"}, {"method": "RPBE", "program": "our DFT code", "values": {"formation energy": -1.458}, "minus_measured": {"formation energy": 0.407}, "volume_above_measured_percent": 22.6, "magnetic_order": "antiferromagnetic", "vCPU_hours": 0.48, "longest_run": "Our DFT code, RPBE relaxation (6 atoms, 528 k-points, spin-polarised, 11 steps): 20 s on 16 vCPUs (Intel Xeon)"}], "GGAs with dispersion forces": [{"method": "BEEF-vdW", "program": "VASP 6.6.1", "values": {"formation energy": -1.625}, "minus_measured": {"formation energy": 0.24}, "volume_above_measured_percent": 11.4, "magnetic_order": "antiferromagnetic"}, {"method": "optB86b-vdW", "program": "VASP 6.6.1", "values": {"formation energy": -1.599}, "minus_measured": {"formation energy": 0.266}, "volume_above_measured_percent": 1.7, "magnetic_order": "antiferromagnetic"}, {"method": "optB88-vdW", "program": "VASP 6.6.1", "values": {"formation energy": -1.676}, "minus_measured": {"formation energy": 0.189}, "volume_above_measured_percent": 2.5, "magnetic_order": "antiferromagnetic"}, {"method": "PBE+D3", "program": "our DFT code", "values": {"formation energy": -1.451}, "minus_measured": {"formation energy": 0.414}, "volume_above_measured_percent": 3.4, "magnetic_order": "antiferromagnetic", "vCPU_hours": 0.53, "longest_run": "Our DFT code, PBE+D3 relaxation (6 atoms, 528 k-points, spin-polarised, 9 steps): 27 s on 16 vCPUs (Intel Xeon)"}, {"method": "rev-vdW-DF2", "program": "VASP 6.6.1", "values": {"formation energy": -1.59}, "minus_measured": {"formation energy": 0.275}, "volume_above_measured_percent": 2.4, "magnetic_order": "antiferromagnetic"}, {"method": "revPBE+D3", "program": "our DFT code", "values": {"formation energy": -1.306}, "minus_measured": {"formation energy": 0.559}, "volume_above_measured_percent": 5.3, "magnetic_order": "antiferromagnetic", "vCPU_hours": 0.41, "longest_run": "Our DFT code, revPBE+D3 single point (12 atoms, 144 k-points, spin-polarised, light settings): 19 s on 4 vCPUs (AMD EPYC)"}, {"method": "rVV10", "program": "VASP 6.6.1", "values": {"formation energy": -1.666}, "minus_measured": {"formation energy": 0.199}, "volume_above_measured_percent": 3.5, "magnetic_order": "antiferromagnetic"}, {"method": "vdW-DF-cx", "program": "VASP 6.6.1", "values": {"formation energy": -1.521}, "minus_measured": {"formation energy": 0.344}, "volume_above_measured_percent": 1.0, "magnetic_order": "antiferromagnetic"}, {"method": "vdW-DF2", "program": "VASP 6.6.1", "values": {"formation energy": -1.806}, "minus_measured": {"formation energy": 0.059}, "volume_above_measured_percent": 10.0, "magnetic_order": "antiferromagnetic"}, {"method": "vdW-DF3-opt2", "program": "VASP 6.6.1", "values": {"formation energy": -1.614}, "minus_measured": {"formation energy": 0.251}, "volume_above_measured_percent": 1.4, "magnetic_order": "antiferromagnetic"}, {"method": "BEEF-vdW, with its ensemble's spread", "program": "VASP 6.6.1", "relaxed_again_from": "r²SCAN", "magnetic_order_of_its_ground_state": "antiferromagnetic", "uncertainty_of_the_calculation": {"formation energy": 0.22}, "values": {"formation energy": -1.625}, "minus_measured": {"formation energy": 0.24}}], "meta-GGAs": [{"method": "LAK", "program": "VASP 6.6.1", "values": {"formation energy": -2.09}, "minus_measured": {"formation energy": -0.225}, "volume_above_measured_percent": 1.4, "magnetic_order": "antiferromagnetic"}, {"method": "MS2", "program": "VASP 6.6.1", "values": {"formation energy": -1.59}, "minus_measured": {"formation energy": 0.275}, "volume_above_measured_percent": 1.0, "magnetic_order": "antiferromagnetic"}, {"method": "OFR2", "program": "VASP 6.6.1", "notes": ["In our tests this functional took one or more elements, which it isn't run on, to energies that seem too low by over 0.1 eV per atom. A compound could do the same."], "values": {"formation energy": -1.555}, "minus_measured": {"formation energy": 0.31}, "volume_above_measured_percent": -1.7, "magnetic_order": "antiferromagnetic"}, {"method": "revTPSS", "program": "VASP 6.6.1", "notes": ["In our tests this functional took one or more elements, which it isn't run on, to energies that seem too low by over 0.1 eV per atom. A compound could do the same."], "values": {"formation energy": -1.425}, "minus_measured": {"formation energy": 0.44}, "volume_above_measured_percent": 1.9, "magnetic_order": "antiferromagnetic"}, {"method": "r²SCAN", "program": "our DFT code", "values": {"formation energy": -1.833, "cohesive energy": 3.72}, "minus_measured": {"formation energy": 0.032, "cohesive energy": 0.14}, "volume_above_measured_percent": -0.8, "magnetic_order": "antiferromagnetic", "vCPU_hours": 0.62, "longest_run": "Our DFT code, r²SCAN single point with band energies (12 atoms, 294 k-points, bands at 153 k-points, spin-polarised): 26 s on 16 vCPUs (Intel Xeon)"}, {"method": "r²SCAN", "program": "VASP 6.6.1", "values": {"formation energy": -1.84, "cohesive energy": 3.69}, "minus_measured": {"formation energy": 0.025, "cohesive energy": 0.11}, "volume_above_measured_percent": -0.8, "magnetic_order": "antiferromagnetic"}, {"method": "r²SCAN", "program": "ABINIT 10.8.3", "notes": ["With this program's PAW files, the formation energies of some oxides, nitrides and fluorides lay 0.04 to 0.07 eV per atom from another program's in tests."], "values": {"formation energy": -1.823}, "minus_measured": {"formation energy": 0.042}, "volume_above_measured_percent": -0.2, "magnetic_order": "antiferromagnetic"}, {"method": "r²SCAN+D3", "program": "our DFT code", "values": {"formation energy": -1.807}, "minus_measured": {"formation energy": 0.058}, "volume_above_measured_percent": -1.9, "magnetic_order": "antiferromagnetic", "vCPU_hours": 0.45, "longest_run": "Our DFT code, r²SCAN+D3 single point with band energies (12 atoms, 294 k-points, bands at 153 k-points, spin-polarised): 18 s on 16 vCPUs (AMD EPYC)"}, {"method": "r²SCAN+D4", "program": "our DFT code", "values": {"formation energy": -1.832}, "minus_measured": {"formation energy": 0.033}, "volume_above_measured_percent": -1.7, "magnetic_order": "antiferromagnetic", "vCPU_hours": 0.53, "longest_run": "Our DFT code, r²SCAN+D4 single point (6 atoms, 528 k-points, spin-polarised): 37 s on 4 vCPUs (Intel Xeon)"}, {"method": "r²SCAN+rVV10", "program": "our DFT code", "values": {"formation energy": -1.855, "cohesive energy": 3.82}, "minus_measured": {"formation energy": 0.01, "cohesive energy": 0.24}, "volume_above_measured_percent": -2.5, "magnetic_order": "antiferromagnetic", "vCPU_hours": 0.44, "longest_run": "Our DFT code, r²SCAN+rVV10 single point (12 atoms, 294 k-points, spin-polarised): 13 s on 16 vCPUs (Intel Xeon)"}, {"method": "r²SCAN-L", "program": "VASP 6.6.1", "notes": ["In our tests this functional took one or more elements, which it isn't run on, to energies that seem too low by over 0.1 eV per atom. A compound could do the same."], "values": {"formation energy": -1.701}, "minus_measured": {"formation energy": 0.164}, "volume_above_measured_percent": 1.2, "magnetic_order": "antiferromagnetic"}, {"method": "SCAN", "program": "VASP 6.6.1", "values": {"formation energy": -1.884}, "minus_measured": {"formation energy": -0.019}, "volume_above_measured_percent": -1.8, "magnetic_order": "antiferromagnetic"}], "functionals with a Hubbard U": [{"method": "r²SCAN+U", "program": "our DFT code", "is_fitted_to_such_measurements": true, "notes": ["The reference energies of O₂, F₂, Cl₂ and each metal with a U, and most values of U, were fitted to measured formation enthalpies, which may have included this crystal's."], "values": {"formation energy": -1.879}, "minus_measured": {"formation energy": -0.014}, "volume_above_measured_percent": -1.3, "magnetic_order": "antiferromagnetic", "vCPU_hours": 0.62, "longest_run": "Our DFT code, r²SCAN+U relaxation (6 atoms, 126 k-points, spin-polarised, 10 steps): 24 s on 4 vCPUs (Intel Xeon)"}], "hybrid functionals": [{"method": "B3LYP", "program": "our DFT code", "values": {"formation energy": -1.922}, "minus_measured": {"formation energy": -0.057}, "volume_above_measured_percent": 5.1, "magnetic_order": "antiferromagnetic", "vCPU_hours": 2.1, "longest_run": "Our DFT code, B3LYP relaxation (12 atoms, 48 k-points, spin-polarised, 9 steps): 95 s on 16 vCPUs (AMD EPYC)"}, {"method": "HSE06", "program": "our DFT code", "values": {"formation energy": -1.857}, "minus_measured": {"formation energy": 0.008}, "volume_above_measured_percent": 2.3, "magnetic_order": "antiferromagnetic", "vCPU_hours": 1.9, "longest_run": "Our DFT code, HSE06 single point (12 atoms, 48 k-points, spin-polarised): 82 s on 16 vCPUs (AMD EPYC)"}, {"method": "HSE06+D3", "program": "our DFT code", "values": {"formation energy": -1.766}, "minus_measured": {"formation energy": 0.099}, "volume_above_measured_percent": -0.8, "magnetic_order": "antiferromagnetic", "vCPU_hours": 1.7, "longest_run": "Our DFT code, HSE06+D3 single point (12 atoms, 48 k-points, spin-polarised): 78 s on 16 vCPUs (Intel Xeon)"}, {"method": "HSEsol", "program": "our DFT code", "values": {"formation energy": -1.835}, "minus_measured": {"formation energy": 0.03}, "volume_above_measured_percent": -2.6, "magnetic_order": "antiferromagnetic", "vCPU_hours": 6.4, "longest_run": "Our DFT code, HSEsol relaxation (12 atoms, 48 k-points, spin-polarised, 8 steps): 14 min on 16 vCPUs (Intel Xeon)"}, {"method": "PBE0", "program": "our DFT code", "values": {"formation energy": -1.866}, "minus_measured": {"formation energy": -0.001}, "volume_above_measured_percent": 1.9, "magnetic_order": "antiferromagnetic", "vCPU_hours": 2.4, "longest_run": "Our DFT code, PBE0 single point (12 atoms, 48 k-points, spin-polarised): 1.7 min on 16 vCPUs (AMD EPYC)"}, {"method": "r²SCAN0", "program": "our DFT code", "values": {"formation energy": -2.149}, "minus_measured": {"formation energy": -0.284}, "volume_above_measured_percent": -2.7, "magnetic_order": "antiferromagnetic", "vCPU_hours": 2.2, "longest_run": "Our DFT code, r²SCAN0 single point (12 atoms, 48 k-points, spin-polarised): 93 s on 16 vCPUs (AMD EPYC)"}, {"method": "r²SCANh", "program": "our DFT code", "values": {"formation energy": -1.955}, "minus_measured": {"formation energy": -0.09}, "volume_above_measured_percent": -1.6, "magnetic_order": "antiferromagnetic", "vCPU_hours": 1.9, "longest_run": "Our DFT code, r²SCANh single point (12 atoms, 48 k-points, spin-polarised): 97 s on 16 vCPUs (Intel Xeon)"}], "the RPA": [{"method": "RPA", "program": "VASP 6.6.1", "structure_from": "r²SCAN", "magnetic_order_of_its_ground_state": "antiferromagnetic", "uncertainty_of_the_calculation": {"formation energy": 0.04, "cohesive energy": 0.06}, "notes": ["In our tests on six magnetic compounds with O, S or F and no f element, VASP's RPA missed the measured formation enthalpies by 0.05 eV per atom on average (r²SCAN by 0.08), and bound NiO 0.12 too weakly.", "The RPA's orbitals, r²SCAN's and not PBEsol's, were chosen here partly because they matched measured energies and volumes slightly better, in tests that may have included this crystal."], "values": {"formation energy": -1.75, "cohesive energy": 3.32}, "minus_measured": {"formation energy": 0.11, "cohesive energy": -0.26}}]}, "without_a_value": [{"methods": ["AM05 in VASP"], "why": "It ran, and gave no value of this that we count. Its report says: Elemental F couldn't be calculated in AM05, so there is no formation energy."}, {"methods": ["AFQMC on cohesion, on r²SCAN in our DFT code"], "why": "Our set-up doesn't run it: As it's set up here, AFQMC walks closed shells at one k-point, so it takes only an insulator without moments, and this crystal isn't one."}, {"methods": ["diffusion Monte Carlo on cohesion, on r²SCAN in our DFT code"], "why": "Our set-up doesn't run it: As it's set up here, diffusion Monte Carlo takes only an insulator without moments, and this crystal isn't one."}]}